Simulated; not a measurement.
{"formula": "SrCl2", "space_group": "Fm-3m", "property": "cell", "units": {"volume": "Å³ per atom", "a": "Å"}, "notes": ["The measured volume is a single paper's, mostly at room temperature, and other papers' can differ from it by 1 or 2%.", "A calculated cell leaves out zero-point and thermal expansion, unless its method names them.", "The starting structure is a measured one from the Crystallography Open Database, with 3 atoms in the primitive cell.", "A method without structure_from relaxed the crystal itself. Its time sums all of its runs on this crystal, with any search of magnetic orders. A method with structure_from starts from that ground state, whose runs its time leaves out, and so does one with relaxed_again_from, which then relaxes the crystal by its own method. Runs on elements and free atoms, which many crystals share, are mostly left out too. Machines differ, so like runs' times can differ severalfold. K-points are counted before symmetry."], "measured": [{"quantity": "volume", "value": 28.23, "conditions": "at an unlisted temperature", "source": "Brauer and Müller, Zeitschrift für anorganische und allgemeine Chemie 295, 218, 1958; COD 1541509"}, {"quantity": "a", "value": 6.971, "conditions": "at an unlisted temperature", "source": "Brauer and Müller, Zeitschrift für anorganische und allgemeine Chemie 295, 218, 1958; COD 1541509"}], "calculated": {"learned potentials": [{"method": "MACE-MPA-0 (a learned potential that was trained on PBE), at its own relaxed structure and not DFT's", "program": "UPET 0.3.1; MACE 0.3.16; ASE 3.30", "calculation": "a look by learned potentials", "values": {"volume": 28.94}, "minus_measured": {"volume": 0.71}, "vCPU_hours": 0.23, "longest_run": "The learned potentials MACE-MPA-0, PET-MAD, PET-OMat and PET-OMATPES, relaxation in each (38 atoms): 41 s on 4 vCPUs (AMD EPYC)", "time_is_shared_with": ["PET-MAD", "PET-OMATPES", "PET-OMat"]}, {"method": "PET-MAD (a learned potential that was trained on r²SCAN), at its own relaxed structure and not DFT's", "program": "UPET 0.3.1; MACE 0.3.16; ASE 3.30", "calculation": "a look by learned potentials", "values": {"volume": 28.44}, "minus_measured": {"volume": 0.21}, "vCPU_hours": 0.23, "longest_run": "The learned potentials MACE-MPA-0, PET-MAD, PET-OMat and PET-OMATPES, relaxation in each (38 atoms): 41 s on 4 vCPUs (AMD EPYC)", "time_is_shared_with": ["PET-OMATPES", "PET-OMat", "MACE-MPA-0"]}, {"method": "PET-OMat (a learned potential that was trained on PBE), at its own relaxed structure and not DFT's", "program": "UPET 0.3.1; MACE 0.3.16; ASE 3.30", "calculation": "a look by learned potentials", "values": {"volume": 29.14}, "minus_measured": {"volume": 0.91}, "vCPU_hours": 0.23, "longest_run": "The learned potentials MACE-MPA-0, PET-MAD, PET-OMat and PET-OMATPES, relaxation in each (38 atoms): 41 s on 4 vCPUs (AMD EPYC)", "time_is_shared_with": ["PET-MAD", "PET-OMATPES", "MACE-MPA-0"]}, {"method": "PET-OMATPES (a learned potential that was trained on r²SCAN), at its own relaxed structure and not DFT's", "program": "UPET 0.3.1; MACE 0.3.16; ASE 3.30", "calculation": "a look by learned potentials", "values": {"volume": 28.55}, "minus_measured": {"volume": 0.32}, "vCPU_hours": 0.23, "longest_run": "The learned potentials MACE-MPA-0, PET-MAD, PET-OMat and PET-OMATPES, relaxation in each (38 atoms): 41 s on 4 vCPUs (AMD EPYC)", "time_is_shared_with": ["PET-MAD", "PET-OMat", "MACE-MPA-0"]}], "the local density approximation": [{"method": "LDA", "program": "our DFT code", "values": {"volume": 26.21, "a": 6.801}, "minus_measured": {"volume": -2.02, "a": -0.17}, "volume_above_measured_percent": -7.2, "vCPU_hours": 0.014, "longest_run": "Our DFT code, LDA single point with band energies (3 atoms, 5×5×5 k-mesh, bands at 17 k-points): 4 s on 4 vCPUs (Intel Xeon)"}], "GGAs": [{"method": "AM05", "program": "VASP 6.6.1", "values": {"volume": 28.22, "a": 6.97}, "minus_measured": {"volume": -0.01, "a": -0.001}, "volume_above_measured_percent": 0.0}, {"method": "BLYP", "program": "our DFT code", "values": {"volume": 30.44, "a": 7.148}, "minus_measured": {"volume": 2.21, "a": 0.177}, "volume_above_measured_percent": 7.8, "vCPU_hours": 0.01, "longest_run": "Our DFT code, BLYP relaxation (3 atoms, 5×5×5 k-mesh, 4 steps): 4 s on 4 vCPUs (Intel Xeon)"}, {"method": "PBE", "program": "VASP 6.6.1", "values": {"volume": 29.02, "a": 7.036}, "minus_measured": {"volume": 0.79, "a": 0.065}, "volume_above_measured_percent": 2.8}, {"method": "PBE", "program": "our DFT code", "values": {"volume": 29.09, "a": 7.041}, "minus_measured": {"volume": 0.86, "a": 0.07}, "volume_above_measured_percent": 3.0, "vCPU_hours": 0.0056, "longest_run": "Our DFT code, PBE single point (3 atoms, 5×5×5 k-mesh, spin-polarised): 1 s on 4 vCPUs (Intel Xeon)"}, {"method": "PBEsol", "program": "our DFT code", "values": {"volume": 27.47, "a": 6.908}, "minus_measured": {"volume": -0.76, "a": -0.063}, "volume_above_measured_percent": -2.7, "vCPU_hours": 0.013, "longest_run": "Our DFT code, PBEsol relaxation (3 atoms, 5×5×5 k-mesh, 4 steps): 3 s on 4 vCPUs (Intel Xeon)"}, {"method": "PBEsol", "program": "VASP 6.6.1", "values": {"volume": 27.48, "a": 6.908}, "minus_measured": {"volume": -0.75, "a": -0.063}, "volume_above_measured_percent": -2.7}, {"method": "revPBE", "program": "our DFT code", "values": {"volume": 30.42, "a": 7.147}, "minus_measured": {"volume": 2.19, "a": 0.176}, "volume_above_measured_percent": 7.8, "vCPU_hours": 0.012, "longest_run": "Our DFT code, revPBE relaxation (3 atoms, 5×5×5 k-mesh, 4 steps): 4 s on 4 vCPUs (Intel Xeon)"}, {"method": "RPBE", "program": "our DFT code", "values": {"volume": 30.87, "a": 7.182}, "minus_measured": {"volume": 2.64, "a": 0.211}, "volume_above_measured_percent": 9.4, "vCPU_hours": 0.014, "longest_run": "Our DFT code, RPBE relaxation (3 atoms, 5×5×5 k-mesh, 5 steps): 5 s on 4 vCPUs (Intel Xeon)"}, {"method": "PBEsol, at 300 K with vibrations, on the crystal relaxed again in that", "program": "Our DFT code; the learned potential PET-OMAD; the learned potential PET-MAD; the learned potential PET-OMat", "relaxed_again_from": "r²SCAN+rVV10", "calculation": "quasi-harmonic phonons", "notes": ["Learned potentials only chose its wavevectors and screened its stability."], "values": {"volume": 28.13}, "details": {"volume": "and 27.48 without them"}, "minus_measured": {"volume": -0.1}, "vCPU_hours": 0.31, "longest_run": "Our DFT code, PBEsol single point (12 atoms, 40 k-points): 24 s on 4 vCPUs (Intel Xeon)"}], "GGAs with dispersion forces": [{"method": "BEEF-vdW", "program": "VASP 6.6.1", "values": {"volume": 29.82, "a": 7.1}, "minus_measured": {"volume": 1.59, "a": 0.129}, "volume_above_measured_percent": 5.6}, {"method": "optB86b-vdW", "program": "VASP 6.6.1", "values": {"volume": 27.98, "a": 6.95}, "minus_measured": {"volume": -0.25, "a": -0.021}, "volume_above_measured_percent": -0.9}, {"method": "optB88-vdW", "program": "VASP 6.6.1", "values": {"volume": 28.21, "a": 6.969}, "minus_measured": {"volume": -0.02, "a": -0.002}, "volume_above_measured_percent": -0.1}, {"method": "PBE+D3", "program": "our DFT code", "values": {"volume": 28.07, "a": 6.958}, "minus_measured": {"volume": -0.16, "a": -0.013}, "volume_above_measured_percent": -0.6, "vCPU_hours": 0.0089, "longest_run": "Our DFT code, PBE+D3 relaxation (3 atoms, 5×5×5 k-mesh, 3 steps): 2 s on 4 vCPUs (Intel Xeon)"}, {"method": "rev-vdW-DF2", "program": "VASP 6.6.1", "values": {"volume": 28.08, "a": 6.959}, "minus_measured": {"volume": -0.15, "a": -0.012}, "volume_above_measured_percent": -0.5}, {"method": "revPBE+D3", "program": "our DFT code", "values": {"volume": 28.35, "a": 6.981}, "minus_measured": {"volume": 0.12, "a": 0.01}, "volume_above_measured_percent": 0.4, "vCPU_hours": 0.021, "longest_run": "Our DFT code, revPBE+D3 single point with band energies (3 atoms, 5×5×5 k-mesh, bands at 47 k-points): 6 s on 4 vCPUs (Intel Xeon)"}, {"method": "rVV10", "program": "VASP 6.6.1", "values": {"volume": 28.38, "a": 6.984}, "minus_measured": {"volume": 0.15, "a": 0.013}, "volume_above_measured_percent": 0.5}, {"method": "vdW-DF-cx", "program": "VASP 6.6.1", "values": {"volume": 27.81, "a": 6.936}, "minus_measured": {"volume": -0.42, "a": -0.035}, "volume_above_measured_percent": -1.5}, {"method": "vdW-DF2", "program": "VASP 6.6.1", "values": {"volume": 30.0, "a": 7.114}, "minus_measured": {"volume": 1.77, "a": 0.143}, "volume_above_measured_percent": 6.3}, {"method": "vdW-DF3-opt2", "program": "VASP 6.6.1", "values": {"volume": 27.78, "a": 6.934}, "minus_measured": {"volume": -0.45, "a": -0.037}, "volume_above_measured_percent": -1.6}], "meta-GGAs": [{"method": "LAK", "program": "VASP 6.6.1", "values": {"volume": 28.71, "a": 7.011}, "minus_measured": {"volume": 0.48, "a": 0.04}, "volume_above_measured_percent": 1.7}, {"method": "MS2", "program": "VASP 6.6.1", "values": {"volume": 28.33, "a": 6.979}, "minus_measured": {"volume": 0.1, "a": 0.008}, "volume_above_measured_percent": 0.4}, {"method": "revTPSS", "program": "VASP 6.6.1", "values": {"volume": 28.66, "a": 7.006}, "minus_measured": {"volume": 0.43, "a": 0.035}, "volume_above_measured_percent": 1.5}, {"method": "r²SCAN", "program": "our DFT code", "values": {"volume": 28.52, "a": 6.995}, "minus_measured": {"volume": 0.29, "a": 0.024}, "volume_above_measured_percent": 1.0, "vCPU_hours": 0.018, "longest_run": "Our DFT code, r²SCAN relaxation (3 atoms, 5×5×5 k-mesh, 3 steps): 6 s on 4 vCPUs (Intel Xeon)"}, {"method": "r²SCAN", "program": "VASP 6.6.1", "values": {"volume": 28.49, "a": 6.992}, "minus_measured": {"volume": 0.26, "a": 0.021}, "volume_above_measured_percent": 0.9}, {"method": "r²SCAN", "program": "ABINIT 10.8.3", "values": {"volume": 28.52, "a": 6.995}, "minus_measured": {"volume": 0.29, "a": 0.024}, "volume_above_measured_percent": 1.0}, {"method": "r²SCAN+D3", "program": "our DFT code", "values": {"volume": 28.03, "a": 6.955}, "minus_measured": {"volume": -0.2, "a": -0.016}, "volume_above_measured_percent": -0.7, "vCPU_hours": 0.019, "longest_run": "Our DFT code, r²SCAN+D3 single point with band energies (3 atoms, 5×5×5 k-mesh, bands at 19 k-points): 4 s on 4 vCPUs (Intel Xeon)"}, {"method": "r²SCAN+D4", "program": "our DFT code", "values": {"volume": 28.2, "a": 6.969}, "minus_measured": {"volume": -0.03, "a": -0.002}, "volume_above_measured_percent": -0.1, "vCPU_hours": 0.027, "longest_run": "Our DFT code, r²SCAN+D4 relaxation (3 atoms, 5×5×5 k-mesh, 3 steps): 7 s on 4 vCPUs (Intel Xeon)"}, {"method": "r²SCAN+rVV10", "program": "our DFT code", "values": {"volume": 27.97, "a": 6.95}, "minus_measured": {"volume": -0.26, "a": -0.021}, "volume_above_measured_percent": -0.9, "vCPU_hours": 0.023, "longest_run": "Our DFT code, r²SCAN+rVV10 relaxation (3 atoms, 5×5×5 k-mesh, 3 steps): 6 s on 4 vCPUs (Intel Xeon)"}, {"method": "r²SCAN-L", "program": "VASP 6.6.1", "values": {"volume": 28.12, "a": 6.962}, "minus_measured": {"volume": -0.11, "a": -0.009}, "volume_above_measured_percent": -0.4}, {"method": "SCAN", "program": "VASP 6.6.1", "values": {"volume": 27.88, "a": 6.942}, "minus_measured": {"volume": -0.35, "a": -0.029}, "volume_above_measured_percent": -1.2}, {"method": "r²SCAN+rVV10, at 300 K with vibrations", "program": "Our DFT code; the learned potential PET-OMAD; the learned potential PET-MAD; the learned potential PET-OMat", "structure_from": "r²SCAN+rVV10", "calculation": "quasi-harmonic phonons", "notes": ["Learned potentials only chose its wavevectors and screened its stability."], "values": {"volume": 28.56}, "details": {"volume": "and 27.97 without them"}, "minus_measured": {"volume": 0.33}, "vCPU_hours": 3.3, "longest_run": "Our DFT code, r²SCAN+rVV10 single point (12 atoms, 36 k-points): 5.7 min on 4 vCPUs (Intel Xeon)"}], "hybrid functionals": [{"method": "B3LYP", "program": "our DFT code", "values": {"volume": 29.72, "a": 7.091}, "minus_measured": {"volume": 1.49, "a": 0.12}, "volume_above_measured_percent": 5.3, "vCPU_hours": 0.087, "longest_run": "Our DFT code, B3LYP relaxation (3 atoms, 4×4×4 k-mesh, 3 steps): 7 s on 16 vCPUs (Intel Xeon)"}, {"method": "HSE06", "program": "our DFT code", "values": {"volume": 28.67, "a": 7.007}, "minus_measured": {"volume": 0.44, "a": 0.036}, "volume_above_measured_percent": 1.6, "vCPU_hours": 0.074, "longest_run": "Our DFT code, r²SCAN relaxation (3 atoms, 5×5×5 k-mesh, 3 steps): 6 s on 4 vCPUs (Intel Xeon)"}, {"method": "HSE06", "program": "VASP 6.6.1", "values": {"volume": 28.7, "a": 7.01}, "minus_measured": {"volume": 0.47, "a": 0.039}, "volume_above_measured_percent": 1.7}, {"method": "HSE06+D3", "program": "our DFT code", "values": {"volume": 27.4, "a": 6.902}, "minus_measured": {"volume": -0.83, "a": -0.069}, "volume_above_measured_percent": -2.9, "vCPU_hours": 0.1, "longest_run": "Our DFT code, r²SCAN+rVV10 single point (3 atoms, 4×4×4 k-mesh): 9 s on 4 vCPUs (Intel Xeon)"}, {"method": "HSEsol", "program": "our DFT code", "values": {"volume": 27.52, "a": 6.912}, "minus_measured": {"volume": -0.71, "a": -0.059}, "volume_above_measured_percent": -2.5, "vCPU_hours": 0.069, "longest_run": "Our DFT code, r²SCAN relaxation (3 atoms, 5×5×5 k-mesh, 3 steps): 6 s on 4 vCPUs (Intel Xeon)"}, {"method": "PBE0", "program": "our DFT code", "values": {"volume": 28.62, "a": 7.003}, "minus_measured": {"volume": 0.39, "a": 0.032}, "volume_above_measured_percent": 1.4, "vCPU_hours": 0.07, "longest_run": "Our DFT code, PBE0 relaxation (3 atoms, 4×4×4 k-mesh, 3 steps): 8 s on 16 vCPUs (Intel Xeon)"}, {"method": "r²SCAN0", "program": "our DFT code", "values": {"volume": 28.33, "a": 6.979}, "minus_measured": {"volume": 0.1, "a": 0.008}, "volume_above_measured_percent": 0.3, "vCPU_hours": 0.091, "longest_run": "Our DFT code, r²SCAN0 relaxation (3 atoms, 4×4×4 k-mesh, 3 steps): 13 s on 16 vCPUs (Intel Xeon)"}, {"method": "r²SCANh", "program": "our DFT code", "values": {"volume": 28.52, "a": 6.995}, "minus_measured": {"volume": 0.29, "a": 0.024}, "volume_above_measured_percent": 1.0, "vCPU_hours": 0.068, "longest_run": "Our DFT code, r²SCANh relaxation (3 atoms, 4×4×4 k-mesh, 2 steps): 8 s on 16 vCPUs (Intel Xeon)"}], "quantum Monte Carlo and coupled clusters": [{"method": "AFQMC", "program": "Our DFT code; VASP 6.6.1", "structure_from": "r²SCAN+rVV10", "calculation": "AFQMC on the volume", "qualified_as": {"volume": "in a supercell of 6 atoms, carried to the infinite crystal by the RPA"}, "uncertainty_of_the_calculation": {"volume": 0.44}, "notes": ["Our DFT code calculated the energy by auxiliary-field quantum Monte Carlo (AFQMC) at 25.31, 27.97 and 30.91 Å³ per atom, in a supercell of 6 atoms at one k-point, with a basis made from PBEsol's orbitals. VASP carried it to the infinite crystal by the random-phase approximation (RPA) on Hartree–Fock orbitals."], "values": {"volume": 27.88}, "minus_measured": {"volume": -0.35}}]}, "without_a_value": [{"methods": ["OFR2 in VASP"], "why": "Our set-up doesn't run it."}]}